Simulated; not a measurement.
{"formula": "Yb2Ti2O7", "space_group": "Fd-3m", "property": "cell", "units": {"volume": "Å³ per atom", "a": "Å"}, "notes": ["The measured volume is a single paper's, mostly at room temperature, and other papers' can differ from it by 1 or 2%.", "A calculated cell leaves out zero-point and thermal expansion, unless its method names them.", "The starting structure is a measured one from the Crystallography Open Database, with 22 atoms in the primitive cell.", "Each ground state has the lowest of a few collinear magnetic orders, which needn't be the real crystal's.", "A method without structure_from relaxed the crystal itself. Its time sums all of its runs on this crystal, with any search of magnetic orders. A method with structure_from starts from that ground state, whose runs its time leaves out, and so does one with relaxed_again_from, which then relaxes the crystal by its own method. Runs on elements and free atoms, which many crystals share, are mostly left out too. Machines differ, so like runs' times can differ severalfold. K-points are counted before symmetry."], "notes_on_several_methods": [{"methods": ["LDA", "AM05", "BLYP", "PBE", "PBEsol", "revPBE", "RPBE", "BEEF-vdW", "optB86b-vdW", "optB88-vdW", "PBE+D3", "rev-vdW-DF2", "revPBE+D3", "rVV10", "vdW-DF-cx", "vdW-DF2", "vdW-DF3-opt2", "revTPSS"], "note": "The ground state's runs didn't search the filling of the open d or f shell, so a state of lower energy, perhaps with a gap, may have been missed."}], "measured": [{"quantity": "volume", "value": 11.48, "conditions": "at 293 K", "source": "Uno et al., Journal of the Ceramic Society of Japan 126, 341, 2018; COD 1549366"}, {"quantity": "a", "value": 10.034, "conditions": "at 293 K", "source": "Uno et al., Journal of the Ceramic Society of Japan 126, 341, 2018; COD 1549366"}], "calculated": {"the local density approximation": [{"method": "LDA", "program": "our DFT code", "values": {"volume": 11.01, "a": 9.896}, "minus_measured": {"volume": -0.47, "a": -0.138}, "volume_above_measured_percent": -4.1, "magnetic_order": "ferromagnetic", "vCPU_hours": 9.4, "longest_run": "Our DFT code, LDA single point (44 atoms, 256 k-points, spin-polarised): 13 min on 16 vCPUs (Intel Xeon)"}], "GGAs": [{"method": "AM05", "program": "VASP 6.6.1", "values": {"volume": 11.4, "a": 10.011}, "minus_measured": {"volume": -0.08, "a": -0.023}, "volume_above_measured_percent": -0.7, "magnetic_order": "ferromagnetic"}, {"method": "BLYP", "program": "our DFT code", "values": {"volume": 12.11, "a": 10.214}, "minus_measured": {"volume": 0.63, "a": 0.18}, "volume_above_measured_percent": 5.5, "magnetic_order": "ferromagnetic, undecided", "vCPU_hours": 3.3, "longest_run": "Our DFT code, BLYP single point (44 atoms, 216 k-points, spin-polarised): 4.8 min on 16 vCPUs (AMD EPYC)"}, {"method": "PBE", "program": "our DFT code", "values": {"volume": 11.77, "a": 10.118}, "minus_measured": {"volume": 0.29, "a": 0.084}, "volume_above_measured_percent": 2.5, "magnetic_order": "ferromagnetic", "vCPU_hours": 2.6, "longest_run": "Our DFT code, PBE single point (44 atoms, 216 k-points, spin-polarised): 4.2 min on 16 vCPUs (AMD EPYC)"}, {"method": "PBEsol", "program": "our DFT code", "notes": ["PBEsol puts Yb's filled 4f levels too high, which narrows the gap of a compound of divalent Yb or closes it, and its volume can be 10% too small."], "values": {"volume": 11.35, "a": 9.995}, "minus_measured": {"volume": -0.13, "a": -0.039}, "volume_above_measured_percent": -1.2, "magnetic_order": "ferromagnetic", "vCPU_hours": 3.9, "longest_run": "Our DFT code, PBEsol single point (44 atoms, 216 k-points, spin-polarised): 9.1 min on 16 vCPUs (Intel Xeon)"}, {"method": "revPBE", "program": "our DFT code", "values": {"volume": 12.01, "a": 10.187}, "minus_measured": {"volume": 0.53, "a": 0.153}, "volume_above_measured_percent": 4.7, "magnetic_order": "ferromagnetic", "vCPU_hours": 5.7, "longest_run": "Our DFT code, revPBE single point (44 atoms, 216 k-points, spin-polarised): 13 min on 16 vCPUs (Intel Xeon)"}, {"method": "RPBE", "program": "our DFT code", "values": {"volume": 12.11, "a": 10.214}, "minus_measured": {"volume": 0.63, "a": 0.18}, "volume_above_measured_percent": 5.5, "magnetic_order": "ferromagnetic, undecided", "vCPU_hours": 3.6, "longest_run": "Our DFT code, RPBE single point (44 atoms, 216 k-points, spin-polarised): 7.6 min on 16 vCPUs (Intel Xeon)"}], "GGAs with dispersion forces": [{"method": "BEEF-vdW", "program": "VASP 6.6.1", "values": {"volume": 11.98, "a": 10.177}, "minus_measured": {"volume": 0.5, "a": 0.143}, "volume_above_measured_percent": 4.3, "magnetic_order": "ferromagnetic, undecided"}, {"method": "optB86b-vdW", "program": "VASP 6.6.1", "values": {"volume": 11.55, "a": 10.055}, "minus_measured": {"volume": 0.07, "a": 0.021}, "volume_above_measured_percent": 0.6, "magnetic_order": "ferromagnetic"}, {"method": "optB88-vdW", "program": "VASP 6.6.1", "values": {"volume": 11.65, "a": 10.084}, "minus_measured": {"volume": 0.17, "a": 0.05}, "volume_above_measured_percent": 1.5, "magnetic_order": "ferromagnetic, undecided"}, {"method": "PBE+D3", "program": "our DFT code", "values": {"volume": 11.54, "a": 10.05}, "minus_measured": {"volume": 0.06, "a": 0.016}, "volume_above_measured_percent": 0.5, "magnetic_order": "ferromagnetic", "vCPU_hours": 2.8, "longest_run": "Our DFT code, PBE+D3 single point (44 atoms, 216 k-points, spin-polarised): 4.0 min on 16 vCPUs (AMD EPYC)"}, {"method": "rev-vdW-DF2", "program": "VASP 6.6.1", "values": {"volume": 11.57, "a": 10.059}, "minus_measured": {"volume": 0.09, "a": 0.025}, "volume_above_measured_percent": 0.7, "magnetic_order": "ferromagnetic"}, {"method": "revPBE+D3", "program": "our DFT code", "values": {"volume": 11.55, "a": 10.054}, "minus_measured": {"volume": 0.07, "a": 0.02}, "volume_above_measured_percent": 0.6, "magnetic_order": "ferromagnetic, undecided", "vCPU_hours": 3.3, "longest_run": "Our DFT code, revPBE+D3 single point (44 atoms, 216 k-points, spin-polarised): 7.4 min on 16 vCPUs (Intel Xeon)"}, {"method": "rVV10", "program": "VASP 6.6.1", "values": {"volume": 11.86, "a": 10.144}, "minus_measured": {"volume": 0.38, "a": 0.11}, "volume_above_measured_percent": 3.3, "magnetic_order": "ferromagnetic, undecided"}, {"method": "vdW-DF-cx", "program": "VASP 6.6.1", "values": {"volume": 11.42, "a": 10.017}, "minus_measured": {"volume": -0.06, "a": -0.017}, "volume_above_measured_percent": -0.5, "magnetic_order": "ferromagnetic"}, {"method": "vdW-DF2", "program": "VASP 6.6.1", "values": {"volume": 12.33, "a": 10.276}, "minus_measured": {"volume": 0.85, "a": 0.242}, "volume_above_measured_percent": 7.4, "magnetic_order": "ferromagnetic, undecided"}, {"method": "vdW-DF3-opt2", "program": "VASP 6.6.1", "values": {"volume": 11.53, "a": 10.047}, "minus_measured": {"volume": 0.05, "a": 0.013}, "volume_above_measured_percent": 0.4, "magnetic_order": "ferromagnetic"}], "meta-GGAs": [{"method": "LAK", "program": "VASP 6.6.1", "values": {"volume": 11.68, "a": 10.093}, "minus_measured": {"volume": 0.2, "a": 0.059}, "volume_above_measured_percent": 1.8, "magnetic_order": "ferromagnetic, undecided"}, {"method": "MS2", "program": "VASP 6.6.1", "values": {"volume": 11.45, "a": 10.026}, "minus_measured": {"volume": -0.03, "a": -0.008}, "volume_above_measured_percent": -0.2, "magnetic_order": "ferromagnetic, undecided"}, {"method": "revTPSS", "program": "VASP 6.6.1", "values": {"volume": 11.53, "a": 10.048}, "minus_measured": {"volume": 0.05, "a": 0.014}, "volume_above_measured_percent": 0.4, "magnetic_order": "ferromagnetic, undecided"}, {"method": "r²SCAN", "program": "our DFT code", "values": {"volume": 11.42, "a": 10.016}, "minus_measured": {"volume": -0.06, "a": -0.018}, "volume_above_measured_percent": -0.5, "magnetic_order": "ferromagnetic, undecided", "vCPU_hours": 2.0, "longest_run": "Our DFT code, r²SCAN single point (44 atoms, 108 k-points, spin-polarised): 3.5 min on 16 vCPUs (AMD EPYC)"}, {"method": "r²SCAN", "program": "VASP 6.6.1", "values": {"volume": 11.43, "a": 10.021}, "minus_measured": {"volume": -0.05, "a": -0.013}, "volume_above_measured_percent": -0.4, "magnetic_order": "ferromagnetic, undecided"}, {"method": "r²SCAN+D3", "program": "our DFT code", "values": {"volume": 11.32, "a": 9.987}, "minus_measured": {"volume": -0.16, "a": -0.047}, "volume_above_measured_percent": -1.4, "magnetic_order": "ferromagnetic, undecided", "vCPU_hours": 1.7, "longest_run": "Our DFT code, r²SCAN+D3 single point (44 atoms, 108 k-points, spin-polarised): 2.4 min on 16 vCPUs (AMD EPYC)"}, {"method": "r²SCAN+D4", "program": "our DFT code", "values": {"volume": 11.34, "a": 9.993}, "minus_measured": {"volume": -0.14, "a": -0.041}, "volume_above_measured_percent": -1.2, "magnetic_order": "ferromagnetic, undecided", "vCPU_hours": 1.8, "longest_run": "Our DFT code, r²SCAN+D4 single point (44 atoms, 108 k-points, spin-polarised): 2.4 min on 16 vCPUs (AMD EPYC)"}, {"method": "r²SCAN+rVV10", "program": "our DFT code", "values": {"volume": 11.33, "a": 9.989}, "minus_measured": {"volume": -0.15, "a": -0.045}, "volume_above_measured_percent": -1.3, "magnetic_order": "ferromagnetic, undecided", "vCPU_hours": 2.5, "longest_run": "Our DFT code, r²SCAN+rVV10 single point (44 atoms, 32 k-points, spin-polarised, light settings): 1.9 min on 16 vCPUs (Intel Xeon)"}, {"method": "SCAN", "program": "VASP 6.6.1", "values": {"volume": 11.34, "a": 9.994}, "minus_measured": {"volume": -0.14, "a": -0.04}, "volume_above_measured_percent": -1.2, "magnetic_order": "ferromagnetic"}], "hybrid functionals": [{"method": "B3LYP", "program": "our DFT code", "values": {"volume": 11.65, "a": 10.084}, "minus_measured": {"volume": 0.17, "a": 0.05}, "volume_above_measured_percent": 1.5, "magnetic_order": "ferromagnetic, undecided", "vCPU_hours": 53, "longest_run": "Our DFT code, B3LYP relaxation (44 atoms, 16 k-points, spin-polarised, 4 steps): 54 min on 32 vCPUs (Intel Xeon)"}, {"method": "HSE06", "program": "our DFT code", "values": {"volume": 11.37, "a": 10.002}, "minus_measured": {"volume": -0.11, "a": -0.032}, "volume_above_measured_percent": -1.0, "magnetic_order": "ferromagnetic, undecided", "vCPU_hours": 51, "longest_run": "Our DFT code, HSE06 relaxation (44 atoms, 16 k-points, spin-polarised, 4 steps): 53 min on 32 vCPUs (AMD EPYC)"}, {"method": "HSE06+D3", "program": "our DFT code", "values": {"volume": 11.12, "a": 9.927}, "minus_measured": {"volume": -0.36, "a": -0.107}, "volume_above_measured_percent": -3.2, "magnetic_order": "ferromagnetic, undecided", "vCPU_hours": 49, "longest_run": "Our DFT code, HSE06+D3 relaxation (44 atoms, 32 k-points, spin-polarised, 4 steps): 36 min on 32 vCPUs (Intel Xeon)"}, {"method": "HSEsol", "program": "our DFT code", "values": {"volume": 11.11, "a": 9.925}, "minus_measured": {"volume": -0.37, "a": -0.109}, "volume_above_measured_percent": -3.2, "magnetic_order": "ferromagnetic, undecided", "vCPU_hours": 47, "longest_run": "Our DFT code, HSEsol relaxation (44 atoms, 16 k-points, spin-polarised, 4 steps): 34 min on 32 vCPUs (AMD EPYC)"}, {"method": "PBE0", "program": "our DFT code", "values": {"volume": 11.37, "a": 10.001}, "minus_measured": {"volume": -0.11, "a": -0.033}, "volume_above_measured_percent": -1.0, "magnetic_order": "ferromagnetic, undecided", "vCPU_hours": 45, "longest_run": "Our DFT code, PBE0 relaxation (44 atoms, 16 k-points, spin-polarised, 4 steps): 33 min on 32 vCPUs (Intel Xeon)"}, {"method": "r²SCAN0", "program": "our DFT code", "values": {"volume": 11.24, "a": 9.964}, "minus_measured": {"volume": -0.24, "a": -0.07}, "volume_above_measured_percent": -2.1, "magnetic_order": "ferromagnetic, undecided", "vCPU_hours": 51, "longest_run": "Our DFT code, r²SCAN0 relaxation (44 atoms, 16 k-points, spin-polarised, 4 steps): 47 min on 32 vCPUs (Intel Xeon)"}, {"method": "r²SCANh", "program": "our DFT code", "values": {"volume": 11.33, "a": 9.99}, "minus_measured": {"volume": -0.15, "a": -0.044}, "volume_above_measured_percent": -1.3, "magnetic_order": "ferromagnetic, undecided", "vCPU_hours": 30, "longest_run": "Our DFT code, r²SCANh relaxation (44 atoms, 16 k-points, spin-polarised, 4 steps): 22 min on 32 vCPUs (AMD EPYC)"}]}, "without_a_value": [{"methods": ["OFR2 in VASP"], "why": "Our set-up doesn't run it."}]}